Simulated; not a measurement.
{"formula": "Tl2TeI6", "space_group": "P2_1/c", "property": "cell", "units": {"volume": "Å³ per atom", "a": "Å", "b": "Å", "c": "Å", "β": "degrees"}, "notes": ["The measured volume is a single paper's, mostly at room temperature, and other papers' can differ from it by 1 or 2%.", "A calculated cell leaves out zero-point and thermal expansion, unless its method names them.", "The starting structure is a measured one from the Crystallography Open Database, with 18 atoms in the primitive cell.", "The measured cell has been carried to the calculated one's setting, which needn't be its paper's.", "A method without structure_from relaxed the crystal itself. Its time sums all of its runs on this crystal, with any search of magnetic orders. A method with structure_from starts from that ground state, whose runs its time leaves out, and so does one with relaxed_again_from, which then relaxes the crystal by its own method. Runs on elements and free atoms, which many crystals share, are mostly left out too. Machines differ, so like runs' times can differ severalfold. K-points are counted before symmetry."], "caution": "Some of these results are doubtful; see the notes after them.", "measured": [{"quantity": "volume", "value": 40.12, "conditions": "at an unlisted temperature", "source": "Journal of Alloys and Compounds 367, 115, 2004; COD 1533514"}, {"quantity": "a", "value": 7.765, "conditions": "at an unlisted temperature", "source": "Journal of Alloys and Compounds 367, 115, 2004; COD 1533514"}, {"quantity": "b", "value": 8.174, "conditions": "at an unlisted temperature", "source": "Journal of Alloys and Compounds 367, 115, 2004; COD 1533514"}, {"quantity": "c", "value": 13.756, "conditions": "at an unlisted temperature", "source": "Journal of Alloys and Compounds 367, 115, 2004; COD 1533514"}, {"quantity": "β", "value": 124.2, "conditions": "at an unlisted temperature", "source": "Journal of Alloys and Compounds 367, 115, 2004; COD 1533514"}], "calculated": {"the local density approximation": [{"method": "LDA", "program": "our DFT code", "values": {"volume": 36.59, "a": 7.421, "b": 8.183, "c": 13.064, "β": 123.87}, "minus_measured": {"volume": -3.53, "a": -0.344, "b": 0.009, "c": -0.692, "β": -0.33}, "volume_above_measured_percent": -8.8, "vCPU_hours": 0.47, "longest_run": "Our DFT code, LDA single point (18 atoms, 18 k-points, spin-polarised): 42 s on 4 vCPUs (AMD EPYC)"}], "GGAs": [{"method": "AM05", "program": "VASP 6.6.1", "values": {"volume": 42.34, "a": 7.808, "b": 8.799, "c": 13.467, "β": 124.55}, "minus_measured": {"volume": 2.22, "a": 0.043, "b": 0.625, "c": -0.289, "β": 0.35}, "volume_above_measured_percent": 5.5}, {"method": "BLYP", "program": "our DFT code", "caution": "Some of these results are doubtful; see the notes after them.", "values": {"volume": 58.94}, "minus_measured": {"volume": 18.82}, "volume_above_measured_percent": 46.9, "vCPU_hours": 0.62, "longest_run": "Our DFT code, BLYP relaxation (18 atoms, 12 k-points, 13 steps): 2.4 min on 4 vCPUs (AMD EPYC)"}, {"method": "PBE", "program": "VASP 6.6.1", "values": {"volume": 44.5, "a": 8.004, "b": 8.807, "c": 13.809, "β": 124.63}, "minus_measured": {"volume": 4.38, "a": 0.239, "b": 0.633, "c": 0.053, "β": 0.43}, "volume_above_measured_percent": 10.9}, {"method": "PBE", "program": "our DFT code", "values": {"volume": 44.5, "a": 7.993, "b": 8.816, "c": 13.793, "β": 124.5}, "minus_measured": {"volume": 4.38, "a": 0.228, "b": 0.642, "c": 0.037, "β": 0.3}, "volume_above_measured_percent": 10.9, "vCPU_hours": 0.66, "longest_run": "Our DFT code, PBE relaxation (18 atoms, 12 k-points, 8 steps): 68 s on 4 vCPUs (AMD EPYC)"}, {"method": "PBEsol", "program": "our DFT code", "values": {"volume": 38.96, "a": 7.579, "b": 8.389, "c": 13.287, "β": 123.9}, "minus_measured": {"volume": -1.16, "a": -0.186, "b": 0.215, "c": -0.469, "β": -0.3}, "volume_above_measured_percent": -2.9, "vCPU_hours": 0.35, "longest_run": "Our DFT code, PBEsol relaxation (18 atoms, 12 k-points, 8 steps): 53 s on 4 vCPUs (AMD EPYC)"}, {"method": "PBEsol", "program": "VASP 6.6.1", "values": {"volume": 38.98, "a": 7.602, "b": 8.379, "c": 13.304, "β": 124.12}, "minus_measured": {"volume": -1.14, "a": -0.163, "b": 0.205, "c": -0.452, "β": -0.08}, "volume_above_measured_percent": -2.8}, {"method": "revPBE", "program": "our DFT code", "caution": "Some of these results are doubtful; see the notes after them.", "values": {"volume": 55.39, "a": 8.334, "b": 10.055, "c": 14.709, "β": 126.02}, "minus_measured": {"volume": 15.27, "a": 0.569, "b": 1.881, "c": 0.953, "β": 1.82}, "volume_above_measured_percent": 38.1, "vCPU_hours": 0.76, "longest_run": "Our DFT code, revPBE relaxation (18 atoms, 12 k-points, 14 steps): 2.5 min on 4 vCPUs (AMD EPYC)"}, {"method": "RPBE", "program": "our DFT code", "caution": "Some of these results are doubtful; see the notes after them.", "values": {"volume": 57.1, "a": 8.42, "b": 9.801, "c": 15.095, "β": 124.4}, "minus_measured": {"volume": 16.98, "a": 0.655, "b": 1.627, "c": 1.339, "β": 0.2}, "volume_above_measured_percent": 42.3, "vCPU_hours": 1.0, "longest_run": "Our DFT code, RPBE relaxation (18 atoms, 12 k-points, 15 steps): 2.8 min on 4 vCPUs (AMD EPYC)"}], "GGAs with dispersion forces": [{"method": "BEEF-vdW", "program": "VASP 6.6.1", "values": {"volume": 46.67, "a": 8.193, "b": 8.746, "c": 14.224, "β": 124.49}, "minus_measured": {"volume": 6.55, "a": 0.428, "b": 0.572, "c": 0.468, "β": 0.29}, "volume_above_measured_percent": 16.3}, {"method": "optB86b-vdW", "program": "VASP 6.6.1", "values": {"volume": 40.01, "a": 7.699, "b": 8.269, "c": 13.598, "β": 123.71}, "minus_measured": {"volume": -0.11, "a": -0.066, "b": 0.095, "c": -0.158, "β": -0.49}, "volume_above_measured_percent": -0.3}, {"method": "optB88-vdW", "program": "VASP 6.6.1", "values": {"volume": 40.99, "a": 7.783, "b": 8.32, "c": 13.71, "β": 123.78}, "minus_measured": {"volume": 0.87, "a": 0.018, "b": 0.146, "c": -0.046, "β": -0.42}, "volume_above_measured_percent": 2.2}, {"method": "PBE+D3", "program": "our DFT code", "values": {"volume": 39.78, "a": 7.736, "b": 8.213, "c": 13.593, "β": 123.98}, "minus_measured": {"volume": -0.34, "a": -0.029, "b": 0.039, "c": -0.163, "β": -0.22}, "volume_above_measured_percent": -0.8, "vCPU_hours": 0.5, "longest_run": "Our DFT code, PBE+D3 relaxation (18 atoms, 12 k-points, 8 steps): 57 s on 4 vCPUs (AMD EPYC)"}, {"method": "rev-vdW-DF2", "program": "VASP 6.6.1", "values": {"volume": 40.26, "a": 7.726, "b": 8.283, "c": 13.625, "β": 123.77}, "minus_measured": {"volume": 0.14, "a": -0.039, "b": 0.109, "c": -0.131, "β": -0.43}, "volume_above_measured_percent": 0.4}, {"method": "revPBE+D3", "program": "our DFT code", "caution": "Some of these results are doubtful; see the notes after them.", "values": {"volume": 43.29}, "minus_measured": {"volume": 3.17}, "volume_above_measured_percent": 7.9, "vCPU_hours": 1.2, "longest_run": "Our DFT code, revPBE+D3 relaxation (18 atoms, 12 k-points, 12 steps): 87 s on 4 vCPUs (AMD EPYC)", "notes_on_the_results": {"notes": ["Its relaxed structure has space group P4/mnc.", "D3's coefficients change steeply with this crystal's size, which may have given it a false cell, energy, modulus or magnetic order."]}}, {"method": "rVV10", "program": "VASP 6.6.1", "values": {"volume": 41.05, "a": 7.789, "b": 8.315, "c": 13.716, "β": 123.72}, "minus_measured": {"volume": 0.93, "a": 0.024, "b": 0.141, "c": -0.04, "β": -0.48}, "volume_above_measured_percent": 2.3}, {"method": "vdW-DF-cx", "program": "VASP 6.6.1", "values": {"volume": 39.08, "a": 7.611, "b": 8.235, "c": 13.475, "β": 123.6}, "minus_measured": {"volume": -1.04, "a": -0.154, "b": 0.061, "c": -0.281, "β": -0.6}, "volume_above_measured_percent": -2.6}, {"method": "vdW-DF2", "program": "VASP 6.6.1", "values": {"volume": 46.22, "a": 8.175, "b": 8.624, "c": 14.264, "β": 124.17}, "minus_measured": {"volume": 6.1, "a": 0.41, "b": 0.45, "c": 0.508, "β": -0.03}, "volume_above_measured_percent": 15.2}, {"method": "vdW-DF3-opt2", "program": "VASP 6.6.1", "values": {"volume": 39.67, "a": 7.675, "b": 8.242, "c": 13.559, "β": 123.64}, "minus_measured": {"volume": -0.45, "a": -0.09, "b": 0.068, "c": -0.197, "β": -0.56}, "volume_above_measured_percent": -1.1}], "meta-GGAs": [{"method": "LAK", "program": "VASP 6.6.1", "values": {"volume": 44.39, "a": 8.069, "b": 8.531, "c": 14.065, "β": 124.38}, "minus_measured": {"volume": 4.27, "a": 0.304, "b": 0.357, "c": 0.309, "β": 0.18}, "volume_above_measured_percent": 10.6}, {"method": "MS2", "program": "VASP 6.6.1", "values": {"volume": 41.53, "a": 7.779, "b": 8.589, "c": 13.553, "β": 124.36}, "minus_measured": {"volume": 1.41, "a": 0.014, "b": 0.415, "c": -0.203, "β": 0.16}, "volume_above_measured_percent": 3.5}, {"method": "OFR2", "program": "VASP 6.6.1", "values": {"volume": 39.63, "a": 7.664, "b": 8.359, "c": 13.439, "β": 124.05}, "minus_measured": {"volume": -0.49, "a": -0.101, "b": 0.185, "c": -0.317, "β": -0.15}, "volume_above_measured_percent": -1.2}, {"method": "revTPSS", "program": "VASP 6.6.1", "values": {"volume": 41.72, "a": 7.732, "b": 8.669, "c": 13.551, "β": 124.24}, "minus_measured": {"volume": 1.6, "a": -0.033, "b": 0.495, "c": -0.205, "β": 0.04}, "volume_above_measured_percent": 4.0}, {"method": "r²SCAN", "program": "our DFT code", "values": {"volume": 42.43, "a": 7.851, "b": 8.575, "c": 13.708, "β": 124.14}, "minus_measured": {"volume": 2.31, "a": 0.086, "b": 0.401, "c": -0.048, "β": -0.06}, "volume_above_measured_percent": 5.8, "vCPU_hours": 0.54, "longest_run": "Our DFT code, r²SCAN single point (18 atoms, 18 k-points, spin-polarised): 58 s on 4 vCPUs (AMD EPYC)"}, {"method": "r²SCAN", "program": "VASP 6.6.1", "values": {"volume": 42.4, "a": 7.859, "b": 8.567, "c": 13.714, "β": 124.25}, "minus_measured": {"volume": 2.28, "a": 0.094, "b": 0.393, "c": -0.042, "β": 0.05}, "volume_above_measured_percent": 5.7}, {"method": "r²SCAN", "program": "ABINIT 10.8.3", "values": {"volume": 42.35, "a": 7.861, "b": 8.545, "c": 13.727, "β": 124.23}, "minus_measured": {"volume": 2.23, "a": 0.096, "b": 0.371, "c": -0.029, "β": 0.03}, "volume_above_measured_percent": 5.6}, {"method": "r²SCAN+D3", "program": "our DFT code", "values": {"volume": 40.71, "a": 7.757, "b": 8.381, "c": 13.608, "β": 124.07}, "minus_measured": {"volume": 0.59, "a": -0.008, "b": 0.207, "c": -0.148, "β": -0.13}, "volume_above_measured_percent": 1.5, "vCPU_hours": 0.67, "longest_run": "Our DFT code, r²SCAN+D3 single point (18 atoms, 18 k-points, spin-polarised): 54 s on 4 vCPUs (AMD EPYC)"}, {"method": "r²SCAN+D4", "program": "our DFT code", "values": {"volume": 41.58, "a": 7.826, "b": 8.375, "c": 13.762, "β": 123.93}, "minus_measured": {"volume": 1.46, "a": 0.061, "b": 0.201, "c": 0.006, "β": -0.27}, "volume_above_measured_percent": 3.6, "vCPU_hours": 0.75, "longest_run": "Our DFT code, r²SCAN+D4 single point (18 atoms, 18 k-points, spin-polarised): 60 s on 4 vCPUs (AMD EPYC)"}, {"method": "r²SCAN+rVV10", "program": "our DFT code", "values": {"volume": 40.07, "a": 7.682, "b": 8.34, "c": 13.541, "β": 123.75}, "minus_measured": {"volume": -0.05, "a": -0.083, "b": 0.166, "c": -0.215, "β": -0.45}, "volume_above_measured_percent": -0.1, "vCPU_hours": 1.3, "longest_run": "Our DFT code, r²SCAN+rVV10 single point with band energies (18 atoms, 18 k-points, bands at 64 k-points): 1.9 min on 16 vCPUs (Intel Xeon)"}, {"method": "r²SCAN-L", "program": "VASP 6.6.1", "values": {"volume": 42.54, "a": 7.891, "b": 8.52, "c": 13.788, "β": 124.3}, "minus_measured": {"volume": 2.42, "a": 0.126, "b": 0.346, "c": 0.032, "β": 0.1}, "volume_above_measured_percent": 6.0}, {"method": "SCAN", "program": "VASP 6.6.1", "values": {"volume": 41.56, "a": 7.846, "b": 8.446, "c": 13.672, "β": 124.35}, "minus_measured": {"volume": 1.44, "a": 0.081, "b": 0.272, "c": -0.084, "β": 0.15}, "volume_above_measured_percent": 3.6}], "hybrid functionals": [{"method": "B3LYP", "program": "our DFT code", "caution": "Some of these results are doubtful; see the notes after them.", "values": {"volume": 50.4, "a": 8.313, "b": 9.305, "c": 14.195, "β": 124.29}, "minus_measured": {"volume": 10.28, "a": 0.548, "b": 1.131, "c": 0.439, "β": 0.09}, "volume_above_measured_percent": 25.6, "vCPU_hours": 2.6, "longest_run": "Our DFT code, B3LYP relaxation (18 atoms, 8 k-points, 11 steps): 2.1 min on 32 vCPUs (AMD EPYC)"}, {"method": "HSE06", "program": "our DFT code", "values": {"volume": 43.81, "a": 7.955, "b": 8.769, "c": 13.739, "β": 124.63}, "minus_measured": {"volume": 3.69, "a": 0.19, "b": 0.595, "c": -0.017, "β": 0.43}, "volume_above_measured_percent": 9.2, "vCPU_hours": 2.1, "longest_run": "Our DFT code, r²SCAN single point with band energies (18 atoms, 12 k-points, bands at 57 k-points): 76 s on 16 vCPUs (Intel Xeon)"}, {"method": "HSE06", "program": "VASP 6.6.1", "values": {"volume": 42.15, "a": 7.863, "b": 8.605, "c": 13.61, "β": 124.52}, "minus_measured": {"volume": 2.03, "a": 0.098, "b": 0.431, "c": -0.146, "β": 0.32}, "volume_above_measured_percent": 5.1}, {"method": "HSE06+D3", "program": "our DFT code", "values": {"volume": 38.3, "a": 7.622, "b": 8.104, "c": 13.425, "β": 123.77}, "minus_measured": {"volume": -1.82, "a": -0.143, "b": -0.07, "c": -0.331, "β": -0.43}, "volume_above_measured_percent": -4.5, "vCPU_hours": 2.3, "longest_run": "Our DFT code, r²SCAN+rVV10 single point with band energies (18 atoms, 18 k-points, bands at 80 k-points): 71 s on 16 vCPUs (Intel Xeon)"}, {"method": "HSEsol", "program": "our DFT code", "values": {"volume": 39.74, "a": 7.654, "b": 8.471, "c": 13.35, "β": 124.25}, "minus_measured": {"volume": -0.38, "a": -0.111, "b": 0.297, "c": -0.406, "β": 0.05}, "volume_above_measured_percent": -0.9, "vCPU_hours": 5.4, "longest_run": "Our DFT code, HSEsol relaxation (18 atoms, 8 k-points, 6 steps): 6.0 min on 32 vCPUs (AMD EPYC)"}, {"method": "PBE0", "program": "our DFT code", "values": {"volume": 43.64, "a": 7.94, "b": 8.756, "c": 13.724, "β": 124.59}, "minus_measured": {"volume": 3.52, "a": 0.175, "b": 0.582, "c": -0.032, "β": 0.39}, "volume_above_measured_percent": 8.8, "vCPU_hours": 1.7, "longest_run": "Our DFT code, PBE0 relaxation (18 atoms, 8 k-points, 6 steps): 74 s on 32 vCPUs (AMD EPYC)"}, {"method": "r²SCAN0", "program": "our DFT code", "values": {"volume": 42.3, "a": 7.865, "b": 8.555, "c": 13.707, "β": 124.35}, "minus_measured": {"volume": 2.18, "a": 0.1, "b": 0.381, "c": -0.049, "β": 0.15}, "volume_above_measured_percent": 5.4, "vCPU_hours": 1.5, "longest_run": "Our DFT code, r²SCAN0 relaxation (18 atoms, 8 k-points, 6 steps): 67 s on 32 vCPUs (AMD EPYC)"}, {"method": "r²SCANh", "program": "our DFT code", "values": {"volume": 42.39, "a": 7.862, "b": 8.571, "c": 13.704, "β": 124.27}, "minus_measured": {"volume": 2.27, "a": 0.097, "b": 0.397, "c": -0.052, "β": 0.07}, "volume_above_measured_percent": 5.7, "vCPU_hours": 1.5, "longest_run": "Our DFT code, r²SCAN single point (18 atoms, 18 k-points, spin-polarised): 58 s on 4 vCPUs (AMD EPYC)"}]}, "notes_on_the_results": {"notes_on_several_methods": [{"methods": ["BLYP", "revPBE", "RPBE", "B3LYP"], "note": "Its relaxation moved far from the starting structure, so its bonding may differ from the real crystal's."}]}}